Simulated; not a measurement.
{"formula": "TiC", "space_group": "Fm-3m", "property": "stiffness", "units": {"bulk modulus": "GPa", "isotropic shear modulus": "GPa", "isotropic Young's modulus": "GPa", "elastic constant C₁₁": "GPa", "elastic constant C₁₂": "GPa", "elastic constant C₄₄": "GPa", "hardness": "GPa"}, "notes": ["Crystals usually soften as they warm, so a modulus that is measured at room temperature tends to lie below the true one at 0 K.", "A hardness depends on the load, and on the sample's defects and grain size.", "The starting structure is a measured one from the Crystallography Open Database, with 2 atoms in the primitive cell.", "A method without structure_from relaxed the crystal itself. Its time sums all of its runs on this crystal, with any search of magnetic orders. A method with structure_from starts from that ground state, whose runs its time leaves out, and so does one with relaxed_again_from, which then relaxes the crystal by its own method. Runs on elements and free atoms, which many crystals share, are mostly left out too. Machines differ, so like runs' times can differ severalfold. K-points are counted before symmetry."], "notes_on_several_methods": [{"methods": ["B3LYP", "PBE0", "r²SCAN0", "r²SCANh"], "note": "With unscreened exchange a metal's shear constants may be further off."}, {"methods": ["B3LYP", "HSEsol", "PBE0", "r²SCAN0", "r²SCANh"], "note": "Those differ slightly, which adds to the error of any difference between the runs, and can by itself fail a check."}], "caution": "Some of these results are doubtful; see the notes after them.", "measured": [{"quantity": "bulk modulus", "value": 240, "source": "quoted by Jochym et al., arXiv:1301.6077, 2013"}, {"quantity": "isotropic shear modulus", "value": 182, "source": "quoted by Jiang et al., Scientific Reports, 2017"}, {"quantity": "isotropic Young's modulus", "value": 450, "source": "quoted by Ravi Chandran et al., JOM, 2004"}, {"quantity": "isotropic Poisson's ratio", "value": 0.19, "source": "quoted by Nath et al., ACS Applied Materials & Interfaces, 2021"}, {"quantity": "elastic constant C₁₁", "value": 500, "source": "quoted by Jochym et al., arXiv:1301.6077, 2013"}, {"quantity": "elastic constant C₁₂", "value": 113, "source": "quoted by Jochym et al., arXiv:1301.6077, 2013"}, {"quantity": "elastic constant C₄₄", "value": 175, "source": "quoted by Jochym et al., arXiv:1301.6077, 2013"}, {"quantity": "hardness", "value": 29.4, "conditions": "a Vickers hardness", "source": "quoted by Mazhnik and Oganov, Journal of Applied Physics, 2019"}], "calculated": {"learned potentials": [{"method": "PET-MAD, Reuss's bound at 300 K, on a structure that the potential relaxed and DFT didn't", "program": "the learned potential PET-MAD", "relaxed_again_from": "r²SCAN", "calculation": "quasi-harmonic phonons in a learned potential", "values": {"bulk modulus": 239}, "details": {"bulk modulus": "and 245.5 at 0 K without vibrations"}, "minus_measured": {"bulk modulus": -1}, "vCPU_hours": 0.069, "longest_run": "The learned potential PET-MAD, relaxation, and quasi-harmonic phonons in supercells (2-atom unit cell): 45 s on 4 vCPUs (AMD EPYC)"}, {"method": "PET-OMAD, Reuss's bound at 300 K, on a structure that the potential relaxed and DFT didn't", "program": "the learned potential PET-OMAD", "relaxed_again_from": "r²SCAN", "calculation": "quasi-harmonic phonons in a learned potential", "values": {"bulk modulus": 246}, "details": {"bulk modulus": "and 257.0 at 0 K without vibrations"}, "minus_measured": {"bulk modulus": 6}, "vCPU_hours": 0.05, "longest_run": "The learned potential PET-OMAD, relaxation, and quasi-harmonic phonons in supercells (2-atom unit cell): 31 s on 4 vCPUs (AMD EPYC)"}, {"method": "PET-OMat, Reuss's bound at 300 K, on a structure that the potential relaxed and DFT didn't", "program": "the learned potential PET-OMat", "relaxed_again_from": "r²SCAN", "calculation": "quasi-harmonic phonons in a learned potential", "values": {"bulk modulus": 234}, "details": {"bulk modulus": "and 246.6 at 0 K without vibrations"}, "minus_measured": {"bulk modulus": -6}, "vCPU_hours": 0.049, "longest_run": "The learned potential PET-OMat, relaxation, and quasi-harmonic phonons in supercells (2-atom unit cell): 33 s on 4 vCPUs (AMD EPYC)"}], "the local density approximation": [{"method": "LDA", "program": "our DFT code", "structure_from": "LDA", "calculation": "small strains", "values": {"bulk modulus": 283, "isotropic shear modulus": 199, "isotropic Young's modulus": 483, "isotropic Poisson's ratio": 0.216, "elastic constant C₁₁": 592, "elastic constant C₁₂": 128, "elastic constant C₄₄": 179}, "minus_measured": {"bulk modulus": 43, "isotropic shear modulus": 17, "isotropic Young's modulus": 33, "isotropic Poisson's ratio": 0.026, "elastic constant C₁₁": 92, "elastic constant C₁₂": 15, "elastic constant C₄₄": 4}, "vCPU_hours": 0.031, "longest_run": "Our DFT code, LDA relaxation in a fixed cell for the elastic constants (2 atoms, 27×27×27 k-mesh, 1 step): 4 s on 16 vCPUs (Intel Xeon)"}], "GGAs": [{"method": "AM05", "program": "VASP 6.6.1", "structure_from": "AM05", "calculation": "small strains", "values": {"bulk modulus": 269, "isotropic shear modulus": 190, "isotropic Young's modulus": 462, "isotropic Poisson's ratio": 0.214, "elastic constant C₁₁": 562, "elastic constant C₁₂": 122, "elastic constant C₄₄": 173}, "minus_measured": {"bulk modulus": 29, "isotropic shear modulus": 8, "isotropic Young's modulus": 12, "isotropic Poisson's ratio": 0.024, "elastic constant C₁₁": 62, "elastic constant C₁₂": 9, "elastic constant C₄₄": -2}}, {"method": "BLYP", "program": "our DFT code", "structure_from": "BLYP", "calculation": "small strains", "values": {"bulk modulus": 233, "isotropic shear modulus": 167, "isotropic Young's modulus": 403, "isotropic Poisson's ratio": 0.211, "elastic constant C₁₁": 454, "elastic constant C₁₂": 122, "elastic constant C₄₄": 167}, "minus_measured": {"bulk modulus": -7, "isotropic shear modulus": -15, "isotropic Young's modulus": -47, "isotropic Poisson's ratio": 0.021, "elastic constant C₁₁": -46, "elastic constant C₁₂": 9, "elastic constant C₄₄": -8}, "vCPU_hours": 0.031, "longest_run": "Our DFT code, BLYP relaxation in a fixed cell for the elastic constants (2 atoms, 26×26×26 k-mesh, 1 step): 5 s on 16 vCPUs (Intel Xeon)"}, {"method": "PBE", "program": "our DFT code", "structure_from": "PBE", "calculation": "small strains", "values": {"bulk modulus": 252, "isotropic shear modulus": 180, "isotropic Young's modulus": 435, "isotropic Poisson's ratio": 0.212, "elastic constant C₁₁": 512, "elastic constant C₁₂": 121, "elastic constant C₄₄": 170}, "minus_measured": {"bulk modulus": 12, "isotropic shear modulus": -2, "isotropic Young's modulus": -15, "isotropic Poisson's ratio": 0.022, "elastic constant C₁₁": 12, "elastic constant C₁₂": 8, "elastic constant C₄₄": -5}, "vCPU_hours": 0.022, "longest_run": "Our DFT code, PBE relaxation in a fixed cell for the elastic constants (2 atoms, 27×27×27 k-mesh, 1 step): 3 s on 16 vCPUs (AMD EPYC)"}, {"method": "PBEsol", "program": "our DFT code", "structure_from": "PBEsol", "calculation": "small strains", "values": {"bulk modulus": 268, "isotropic shear modulus": 190, "isotropic Young's modulus": 461, "isotropic Poisson's ratio": 0.214, "elastic constant C₁₁": 559, "elastic constant C₁₂": 123, "elastic constant C₄₄": 174}, "minus_measured": {"bulk modulus": 28, "isotropic shear modulus": 8, "isotropic Young's modulus": 11, "isotropic Poisson's ratio": 0.024, "elastic constant C₁₁": 59, "elastic constant C₁₂": 10, "elastic constant C₄₄": -1}, "vCPU_hours": 0.018, "longest_run": "Our DFT code, PBEsol relaxation in a fixed cell for the elastic constants (2 atoms, 27×27×27 k-mesh, 1 step): 2 s on 16 vCPUs (AMD EPYC)"}, {"method": "PBEsol, Reuss's bound at 300 K, on the crystal relaxed again in that", "program": "Our DFT code; the learned potential PET-OMAD; the learned potential PET-MAD; the learned potential PET-OMat", "relaxed_again_from": "r²SCAN", "calculation": "quasi-harmonic phonons", "notes": ["Learned potentials only chose its wavevectors and screened its stability."], "values": {"bulk modulus": 259}, "details": {"bulk modulus": "and 267.6 at 0 K without vibrations"}, "minus_measured": {"bulk modulus": 19}, "vCPU_hours": 0.19, "longest_run": "Our DFT code, PBEsol single point (8 atoms, 385 k-points): 8 s on 4 vCPUs (AMD EPYC)"}, {"method": "revPBE", "program": "our DFT code", "structure_from": "revPBE", "calculation": "small strains", "values": {"bulk modulus": 243, "isotropic shear modulus": 174, "isotropic Young's modulus": 422, "isotropic Poisson's ratio": 0.21, "elastic constant C₁₁": 490, "elastic constant C₁₂": 119, "elastic constant C₄₄": 167}, "minus_measured": {"bulk modulus": 3, "isotropic shear modulus": -8, "isotropic Young's modulus": -28, "isotropic Poisson's ratio": 0.02, "elastic constant C₁₁": -10, "elastic constant C₁₂": 6, "elastic constant C₄₄": -8}, "vCPU_hours": 0.022, "longest_run": "Our DFT code, revPBE relaxation in a fixed cell for the elastic constants (2 atoms, 26×26×26 k-mesh, 1 step): 3 s on 16 vCPUs (AMD EPYC)"}, {"method": "RPBE", "program": "our DFT code", "structure_from": "RPBE", "calculation": "small strains", "values": {"bulk modulus": 239, "isotropic shear modulus": 172, "isotropic Young's modulus": 417, "isotropic Poisson's ratio": 0.21, "elastic constant C₁₁": 482, "elastic constant C₁₂": 118, "elastic constant C₄₄": 166}, "minus_measured": {"bulk modulus": -1, "isotropic shear modulus": -10, "isotropic Young's modulus": -33, "isotropic Poisson's ratio": 0.02, "elastic constant C₁₁": -18, "elastic constant C₁₂": 5, "elastic constant C₄₄": -9}, "vCPU_hours": 0.018, "longest_run": "Our DFT code, RPBE relaxation in a fixed cell for the elastic constants (2 atoms, 26×26×26 k-mesh, 1 step): 2 s on 16 vCPUs (AMD EPYC)"}], "GGAs with dispersion forces": [{"method": "BEEF-vdW", "program": "VASP 6.6.1", "structure_from": "BEEF-vdW", "calculation": "small strains", "values": {"bulk modulus": 250, "isotropic shear modulus": 180, "isotropic Young's modulus": 436, "isotropic Poisson's ratio": 0.209, "elastic constant C₁₁": 517, "elastic constant C₁₂": 116, "elastic constant C₄₄": 168}, "minus_measured": {"bulk modulus": 10, "isotropic shear modulus": -2, "isotropic Young's modulus": -14, "isotropic Poisson's ratio": 0.019, "elastic constant C₁₁": 17, "elastic constant C₁₂": 3, "elastic constant C₄₄": -7}}, {"method": "optB86b-vdW", "program": "VASP 6.6.1", "structure_from": "optB86b-vdW", "calculation": "small strains", "values": {"bulk modulus": 260, "isotropic shear modulus": 186, "isotropic Young's modulus": 451, "isotropic Poisson's ratio": 0.211, "elastic constant C₁₁": 542, "elastic constant C₁₂": 119, "elastic constant C₄₄": 171}, "minus_measured": {"bulk modulus": 20, "isotropic shear modulus": 4, "isotropic Young's modulus": 1, "isotropic Poisson's ratio": 0.021, "elastic constant C₁₁": 42, "elastic constant C₁₂": 6, "elastic constant C₄₄": -4}}, {"method": "optB88-vdW", "program": "VASP 6.6.1", "structure_from": "optB88-vdW", "calculation": "small strains", "values": {"bulk modulus": 254, "isotropic shear modulus": 182, "isotropic Young's modulus": 441, "isotropic Poisson's ratio": 0.211, "elastic constant C₁₁": 521, "elastic constant C₁₂": 120, "elastic constant C₄₄": 170}, "minus_measured": {"bulk modulus": 14, "isotropic shear modulus": 0, "isotropic Young's modulus": -9, "isotropic Poisson's ratio": 0.021, "elastic constant C₁₁": 21, "elastic constant C₁₂": 7, "elastic constant C₄₄": -5}}, {"method": "PBE+D3", "program": "our DFT code", "structure_from": "PBE+D3", "calculation": "small strains", "values": {"bulk modulus": 266, "isotropic shear modulus": 193, "isotropic Young's modulus": 466, "isotropic Poisson's ratio": 0.208, "elastic constant C₁₁": 564, "elastic constant C₁₂": 118, "elastic constant C₄₄": 175}, "minus_measured": {"bulk modulus": 26, "isotropic shear modulus": 11, "isotropic Young's modulus": 16, "isotropic Poisson's ratio": 0.018, "elastic constant C₁₁": 64, "elastic constant C₁₂": 5, "elastic constant C₄₄": 0}, "vCPU_hours": 0.044, "longest_run": "Our DFT code, PBE+D3 relaxation in a fixed cell for the elastic constants (2 atoms, 27×27×27 k-mesh, 1 step): 7 s on 16 vCPUs (Intel Xeon)"}, {"method": "rev-vdW-DF2", "program": "VASP 6.6.1", "structure_from": "rev-vdW-DF2", "calculation": "small strains", "values": {"bulk modulus": 259, "isotropic shear modulus": 186, "isotropic Young's modulus": 450, "isotropic Poisson's ratio": 0.21, "elastic constant C₁₁": 540, "elastic constant C₁₂": 118, "elastic constant C₄₄": 171}, "minus_measured": {"bulk modulus": 19, "isotropic shear modulus": 4, "isotropic Young's modulus": 0, "isotropic Poisson's ratio": 0.02, "elastic constant C₁₁": 40, "elastic constant C₁₂": 5, "elastic constant C₄₄": -4}}, {"method": "revPBE+D3", "program": "our DFT code", "structure_from": "revPBE+D3", "calculation": "small strains", "values": {"bulk modulus": 271, "isotropic shear modulus": 200, "isotropic Young's modulus": 481, "isotropic Poisson's ratio": 0.204, "elastic constant C₁₁": 591, "elastic constant C₁₂": 111, "elastic constant C₄₄": 177}, "minus_measured": {"bulk modulus": 31, "isotropic shear modulus": 18, "isotropic Young's modulus": 31, "isotropic Poisson's ratio": 0.014, "elastic constant C₁₁": 91, "elastic constant C₁₂": -2, "elastic constant C₄₄": 2}, "vCPU_hours": 0.04, "longest_run": "Our DFT code, revPBE+D3 relaxation in a fixed cell for the elastic constants (2 atoms, 27×27×27 k-mesh, 1 step): 7 s on 16 vCPUs (Intel Xeon)"}, {"method": "rVV10", "program": "VASP 6.6.1", "structure_from": "rVV10", "calculation": "small strains", "values": {"bulk modulus": 244, "isotropic shear modulus": 175, "isotropic Young's modulus": 424, "isotropic Poisson's ratio": 0.211, "elastic constant C₁₁": 495, "elastic constant C₁₂": 119, "elastic constant C₄₄": 166}, "minus_measured": {"bulk modulus": 4, "isotropic shear modulus": -7, "isotropic Young's modulus": -26, "isotropic Poisson's ratio": 0.021, "elastic constant C₁₁": -5, "elastic constant C₁₂": 6, "elastic constant C₄₄": -9}}, {"method": "vdW-DF-cx", "program": "VASP 6.6.1", "structure_from": "vdW-DF-cx", "calculation": "small strains", "values": {"bulk modulus": 264, "isotropic shear modulus": 189, "isotropic Young's modulus": 457, "isotropic Poisson's ratio": 0.211, "elastic constant C₁₁": 555, "elastic constant C₁₂": 119, "elastic constant C₄₄": 171}, "minus_measured": {"bulk modulus": 24, "isotropic shear modulus": 7, "isotropic Young's modulus": 7, "isotropic Poisson's ratio": 0.021, "elastic constant C₁₁": 55, "elastic constant C₁₂": 6, "elastic constant C₄₄": -4}}, {"method": "vdW-DF2", "program": "VASP 6.6.1", "structure_from": "vdW-DF2", "calculation": "small strains", "values": {"bulk modulus": 223, "isotropic shear modulus": 163, "isotropic Young's modulus": 393, "isotropic Poisson's ratio": 0.207, "elastic constant C₁₁": 440, "elastic constant C₁₂": 114, "elastic constant C₄₄": 163}, "minus_measured": {"bulk modulus": -17, "isotropic shear modulus": -19, "isotropic Young's modulus": -57, "isotropic Poisson's ratio": 0.017, "elastic constant C₁₁": -60, "elastic constant C₁₂": 1, "elastic constant C₄₄": -12}}, {"method": "vdW-DF3-opt2", "program": "VASP 6.6.1", "structure_from": "vdW-DF3-opt2", "calculation": "small strains", "values": {"bulk modulus": 261, "isotropic shear modulus": 187, "isotropic Young's modulus": 454, "isotropic Poisson's ratio": 0.211, "elastic constant C₁₁": 546, "elastic constant C₁₂": 119, "elastic constant C₄₄": 172}, "minus_measured": {"bulk modulus": 21, "isotropic shear modulus": 5, "isotropic Young's modulus": 4, "isotropic Poisson's ratio": 0.021, "elastic constant C₁₁": 46, "elastic constant C₁₂": 6, "elastic constant C₄₄": -3}}], "meta-GGAs": [{"method": "LAK", "program": "VASP 6.6.1", "structure_from": "LAK", "calculation": "small strains", "values": {"bulk modulus": 261, "isotropic shear modulus": 196, "isotropic Young's modulus": 470, "isotropic Poisson's ratio": 0.2, "elastic constant C₁₁": 534, "elastic constant C₁₂": 125, "elastic constant C₄₄": 190}, "minus_measured": {"bulk modulus": 21, "isotropic shear modulus": 14, "isotropic Young's modulus": 20, "isotropic Poisson's ratio": 0.01, "elastic constant C₁₁": 34, "elastic constant C₁₂": 12, "elastic constant C₄₄": 15}}, {"method": "MS2", "program": "VASP 6.6.1", "structure_from": "MS2", "calculation": "small strains", "values": {"bulk modulus": 267, "isotropic shear modulus": 197, "isotropic Young's modulus": 475, "isotropic Poisson's ratio": 0.203, "elastic constant C₁₁": 560, "elastic constant C₁₂": 120, "elastic constant C₄₄": 184}, "minus_measured": {"bulk modulus": 27, "isotropic shear modulus": 15, "isotropic Young's modulus": 25, "isotropic Poisson's ratio": 0.013, "elastic constant C₁₁": 60, "elastic constant C₁₂": 7, "elastic constant C₄₄": 9}}, {"method": "OFR2", "program": "VASP 6.6.1", "structure_from": "OFR2", "calculation": "small strains", "values": {"bulk modulus": 264, "isotropic shear modulus": 189, "isotropic Young's modulus": 458, "isotropic Poisson's ratio": 0.211, "elastic constant C₁₁": 536, "elastic constant C₁₂": 128, "elastic constant C₄₄": 179}, "minus_measured": {"bulk modulus": 24, "isotropic shear modulus": 7, "isotropic Young's modulus": 8, "isotropic Poisson's ratio": 0.021, "elastic constant C₁₁": 36, "elastic constant C₁₂": 15, "elastic constant C₄₄": 4}}, {"method": "revTPSS", "program": "VASP 6.6.1", "structure_from": "revTPSS", "calculation": "small strains", "values": {"bulk modulus": 259, "isotropic shear modulus": 190, "isotropic Young's modulus": 458, "isotropic Poisson's ratio": 0.205, "elastic constant C₁₁": 552, "elastic constant C₁₂": 113, "elastic constant C₄₄": 173}, "minus_measured": {"bulk modulus": 19, "isotropic shear modulus": 8, "isotropic Young's modulus": 8, "isotropic Poisson's ratio": 0.015, "elastic constant C₁₁": 52, "elastic constant C₁₂": 0, "elastic constant C₄₄": -2}}, {"method": "r²SCAN", "program": "our DFT code", "structure_from": "r²SCAN", "calculation": "small strains", "values": {"bulk modulus": 264, "isotropic shear modulus": 193, "isotropic Young's modulus": 466, "isotropic Poisson's ratio": 0.206, "elastic constant C₁₁": 530, "elastic constant C₁₂": 130, "elastic constant C₄₄": 188}, "minus_measured": {"bulk modulus": 24, "isotropic shear modulus": 11, "isotropic Young's modulus": 16, "isotropic Poisson's ratio": 0.016, "elastic constant C₁₁": 30, "elastic constant C₁₂": 17, "elastic constant C₄₄": 13}, "vCPU_hours": 0.11, "longest_run": "Our DFT code, r²SCAN relaxation in a fixed cell for the elastic constants (2 atoms, 27×27×27 k-mesh, 1 step): 13 s on 16 vCPUs (AMD EPYC)"}, {"method": "r²SCAN", "program": "VASP 6.6.1", "structure_from": "r²SCAN", "calculation": "small strains", "values": {"bulk modulus": 264, "isotropic shear modulus": 193, "isotropic Young's modulus": 465, "isotropic Poisson's ratio": 0.206, "elastic constant C₁₁": 530, "elastic constant C₁₂": 130, "elastic constant C₄₄": 188}, "minus_measured": {"bulk modulus": 24, "isotropic shear modulus": 11, "isotropic Young's modulus": 15, "isotropic Poisson's ratio": 0.016, "elastic constant C₁₁": 30, "elastic constant C₁₂": 17, "elastic constant C₄₄": 13}}, {"method": "r²SCAN+D3", "program": "our DFT code", "structure_from": "r²SCAN+D3", "calculation": "small strains", "values": {"bulk modulus": 271, "isotropic shear modulus": 199, "isotropic Young's modulus": 480, "isotropic Poisson's ratio": 0.204, "elastic constant C₁₁": 554, "elastic constant C₁₂": 129, "elastic constant C₄₄": 191}, "minus_measured": {"bulk modulus": 31, "isotropic shear modulus": 17, "isotropic Young's modulus": 30, "isotropic Poisson's ratio": 0.014, "elastic constant C₁₁": 54, "elastic constant C₁₂": 16, "elastic constant C₄₄": 16}, "vCPU_hours": 0.084, "longest_run": "Our DFT code, r²SCAN+D3 relaxation in a fixed cell for the elastic constants (2 atoms, 27×27×27 k-mesh, 1 step): 11 s on 16 vCPUs (Intel Xeon)"}, {"method": "r²SCAN+D4", "program": "our DFT code", "structure_from": "r²SCAN+D4", "calculation": "small strains", "values": {"bulk modulus": 267, "isotropic shear modulus": 196, "isotropic Young's modulus": 473, "isotropic Poisson's ratio": 0.205, "elastic constant C₁₁": 541, "elastic constant C₁₂": 130, "elastic constant C₄₄": 190}, "minus_measured": {"bulk modulus": 27, "isotropic shear modulus": 14, "isotropic Young's modulus": 23, "isotropic Poisson's ratio": 0.015, "elastic constant C₁₁": 41, "elastic constant C₁₂": 17, "elastic constant C₄₄": 15}, "vCPU_hours": 0.054, "longest_run": "Our DFT code, r²SCAN+D4 relaxation in a fixed cell for the elastic constants (2 atoms, 27×27×27 k-mesh, 1 step): 6 s on 16 vCPUs (AMD EPYC)"}, {"method": "r²SCAN+rVV10", "program": "our DFT code", "structure_from": "r²SCAN+rVV10", "calculation": "small strains", "values": {"bulk modulus": 267, "isotropic shear modulus": 196, "isotropic Young's modulus": 472, "isotropic Poisson's ratio": 0.206, "elastic constant C₁₁": 543, "elastic constant C₁₂": 130, "elastic constant C₄₄": 189}, "minus_measured": {"bulk modulus": 27, "isotropic shear modulus": 14, "isotropic Young's modulus": 22, "isotropic Poisson's ratio": 0.016, "elastic constant C₁₁": 43, "elastic constant C₁₂": 17, "elastic constant C₄₄": 14}, "vCPU_hours": 0.08, "longest_run": "Our DFT code, r²SCAN+rVV10 relaxation in a fixed cell for the elastic constants (2 atoms, 27×27×27 k-mesh, 1 step): 12 s on 16 vCPUs (Intel Xeon)"}, {"method": "r²SCAN, Reuss's bound at 300 K", "program": "Our DFT code; the learned potential PET-OMAD; the learned potential PET-MAD; the learned potential PET-OMat", "structure_from": "r²SCAN", "calculation": "quasi-harmonic phonons", "notes": ["Learned potentials only chose its wavevectors and screened its stability."], "values": {"bulk modulus": 254}, "details": {"bulk modulus": "and 262.5 at 0 K without vibrations"}, "minus_measured": {"bulk modulus": 14}, "vCPU_hours": 0.33, "longest_run": "Our DFT code, r²SCAN single point (8 atoms, 396 k-points): 19 s on 4 vCPUs (AMD EPYC)"}, {"method": "SCAN", "program": "VASP 6.6.1", "structure_from": "SCAN", "calculation": "small strains", "values": {"bulk modulus": 267, "isotropic shear modulus": 195, "isotropic Young's modulus": 472, "isotropic Poisson's ratio": 0.206, "elastic constant C₁₁": 541, "elastic constant C₁₂": 131, "elastic constant C₄₄": 189}, "minus_measured": {"bulk modulus": 27, "isotropic shear modulus": 13, "isotropic Young's modulus": 22, "isotropic Poisson's ratio": 0.016, "elastic constant C₁₁": 41, "elastic constant C₁₂": 18, "elastic constant C₄₄": 14}}], "hybrid functionals": [{"method": "B3LYP", "program": "our DFT code", "structure_from": "B3LYP", "calculation": "small strains in a hybrid", "notes": ["Our DFT code strained the relaxed crystal in B3LYP. Its stresses are corrected for a coarse k-mesh by runs of r²SCAN."], "caution": "Some of these results are doubtful; see the notes after them.", "values": {"bulk modulus": 259, "isotropic shear modulus": 193, "isotropic Young's modulus": 465, "isotropic Poisson's ratio": 0.201, "elastic constant C₁₁": 502, "elastic constant C₁₂": 137, "elastic constant C₄₄": 201}, "minus_measured": {"bulk modulus": 19, "isotropic shear modulus": 11, "isotropic Young's modulus": 15, "isotropic Poisson's ratio": 0.011, "elastic constant C₁₁": 2, "elastic constant C₁₂": 24, "elastic constant C₄₄": 26}, "vCPU_hours": 2.3, "longest_run": "Our DFT code, B3LYP relaxation in a fixed cell for the elastic constants (2 atoms, 13×13×13 k-mesh, 1 step): 3.3 min on 16 vCPUs (Intel Xeon)", "notes_on_the_results": {"notes": ["With 3,375 k-points on the coarse mesh in place of 2,197, the bulk and shear moduli are 259 and 192 GPa, and single strains' stiffnesses move by up to 1%."]}}, {"method": "HSE06", "program": "our DFT code", "structure_from": "HSE06", "calculation": "small strains in HSE06", "notes": ["Our DFT code strained the relaxed crystal in HSE06. Its stresses are corrected for a coarse k-mesh by runs of r²SCAN."], "caution": "Some of these results are doubtful; see the notes after them.", "values": {"bulk modulus": 277, "isotropic shear modulus": 207, "isotropic Young's modulus": 496, "isotropic Poisson's ratio": 0.202, "elastic constant C₁₁": 556, "elastic constant C₁₂": 138, "elastic constant C₄₄": 205}, "minus_measured": {"bulk modulus": 37, "isotropic shear modulus": 25, "isotropic Young's modulus": 46, "isotropic Poisson's ratio": 0.012, "elastic constant C₁₁": 56, "elastic constant C₁₂": 25, "elastic constant C₄₄": 30}, "vCPU_hours": 1.9, "longest_run": "Our DFT code, HSE06 single point for the elastic constants (2 atoms, 15×15×15 k-mesh): 3.3 min on 16 vCPUs (Intel Xeon)", "notes_on_the_results": {"notes": ["With 3,375 k-points on the coarse mesh in place of 2,197, the bulk and shear moduli are 277 and 206 GPa, and single strains' stiffnesses move by up to 1%."]}}, {"method": "HSE06+D3", "program": "our DFT code", "structure_from": "HSE06+D3", "calculation": "small strains in HSE06", "notes": ["Our DFT code strained the relaxed crystal in HSE06+D3. Its stresses are corrected for a coarse k-mesh by runs of r²SCAN+rVV10."], "caution": "Some of these results are doubtful; see the notes after them.", "values": {"bulk modulus": 296, "isotropic shear modulus": 225, "isotropic Young's modulus": 538, "isotropic Poisson's ratio": 0.197, "elastic constant C₁₁": 623, "elastic constant C₁₂": 133, "elastic constant C₄₄": 212}, "minus_measured": {"bulk modulus": 56, "isotropic shear modulus": 43, "isotropic Young's modulus": 88, "isotropic Poisson's ratio": 0.007, "elastic constant C₁₁": 123, "elastic constant C₁₂": 20, "elastic constant C₄₄": 37}, "vCPU_hours": 1.8, "longest_run": "Our DFT code, HSE06+D3 single point for the elastic constants (2 atoms, 15×15×15 k-mesh): 3.1 min on 16 vCPUs (Intel Xeon)", "notes_on_the_results": {"notes": ["With 3,375 k-points on the coarse mesh in place of 2,197, the bulk and shear moduli are 296 and 224 GPa, and single strains' stiffnesses move by up to 1%."]}}, {"method": "HSEsol", "program": "our DFT code", "structure_from": "HSEsol", "calculation": "small strains in a hybrid", "notes": ["Our DFT code strained the relaxed crystal in HSEsol. Its stresses are corrected for a coarse k-mesh by runs of r²SCAN."], "caution": "Some of these results are doubtful; see the notes after them.", "values": {"bulk modulus": 289, "isotropic shear modulus": 214, "isotropic Young's modulus": 514, "isotropic Poisson's ratio": 0.203, "elastic constant C₁₁": 587, "elastic constant C₁₂": 140, "elastic constant C₄₄": 208}, "minus_measured": {"bulk modulus": 49, "isotropic shear modulus": 32, "isotropic Young's modulus": 64, "isotropic Poisson's ratio": 0.013, "elastic constant C₁₁": 87, "elastic constant C₁₂": 27, "elastic constant C₄₄": 33}, "vCPU_hours": 1.9, "longest_run": "Our DFT code, HSEsol single point for the elastic constants (2 atoms, 15×15×15 k-mesh): 1.9 min on 16 vCPUs (AMD EPYC)", "notes_on_the_results": {"notes": ["With 3,375 k-points on the coarse mesh in place of 2,197, the bulk and shear moduli are 289 and 213 GPa, and single strains' stiffnesses move by up to 1%."]}}, {"method": "PBE0", "program": "our DFT code", "structure_from": "PBE0", "calculation": "small strains in a hybrid", "notes": ["Our DFT code strained the relaxed crystal in PBE0. Its stresses are corrected for a coarse k-mesh by runs of r²SCAN."], "caution": "Some of these results are doubtful; see the notes after them.", "values": {"bulk modulus": 279, "isotropic shear modulus": 211, "isotropic Young's modulus": 505, "isotropic Poisson's ratio": 0.198, "elastic constant C₁₁": 561, "elastic constant C₁₂": 137, "elastic constant C₄₄": 210}, "minus_measured": {"bulk modulus": 39, "isotropic shear modulus": 29, "isotropic Young's modulus": 55, "isotropic Poisson's ratio": 0.008, "elastic constant C₁₁": 61, "elastic constant C₁₂": 24, "elastic constant C₄₄": 35}, "vCPU_hours": 2.5, "longest_run": "Our DFT code, PBE0 relaxation in a fixed cell for the elastic constants (2 atoms, 13×13×13 k-mesh, 1 step): 3.5 min on 16 vCPUs (Intel Xeon)", "notes_on_the_results": {"notes": ["With 3,375 k-points on the coarse mesh in place of 2,197, the bulk and shear moduli are 279 and 208 GPa, and single strains' stiffnesses move by up to 2%."]}}, {"method": "r²SCAN0", "program": "our DFT code", "structure_from": "r²SCAN0", "calculation": "small strains in a hybrid", "notes": ["Our DFT code strained the relaxed crystal in r²SCAN0. Its stresses are corrected for a coarse k-mesh by runs of r²SCAN."], "caution": "Some of these results are doubtful; see the notes after them.", "values": {"bulk modulus": 284, "isotropic shear modulus": 217, "isotropic Young's modulus": 519, "isotropic Poisson's ratio": 0.195, "elastic constant C₁₁": 565, "elastic constant C₁₂": 143, "elastic constant C₄₄": 221}, "minus_measured": {"bulk modulus": 44, "isotropic shear modulus": 35, "isotropic Young's modulus": 69, "isotropic Poisson's ratio": 0.005, "elastic constant C₁₁": 65, "elastic constant C₁₂": 30, "elastic constant C₄₄": 46}, "vCPU_hours": 2.8, "longest_run": "Our DFT code, r²SCAN0 single point for the elastic constants (2 atoms, 15×15×15 k-mesh): 3.1 min on 16 vCPUs (Intel Xeon)", "notes_on_the_results": {"notes": ["With 3,375 k-points on the coarse mesh in place of 2,197, the bulk and shear moduli are 284 and 216 GPa, and single strains' stiffnesses move by up to 1%."]}}, {"method": "r²SCANh", "program": "our DFT code", "structure_from": "r²SCANh", "calculation": "small strains in a hybrid", "notes": ["Our DFT code strained the relaxed crystal in r²SCANh. Its stresses are corrected for a coarse k-mesh by runs of r²SCAN."], "caution": "Some of these results are doubtful; see the notes after them.", "values": {"bulk modulus": 272, "isotropic shear modulus": 203, "isotropic Young's modulus": 488, "isotropic Poisson's ratio": 0.201, "elastic constant C₁₁": 545, "elastic constant C₁₂": 136, "elastic constant C₄₄": 202}, "minus_measured": {"bulk modulus": 32, "isotropic shear modulus": 21, "isotropic Young's modulus": 38, "isotropic Poisson's ratio": 0.011, "elastic constant C₁₁": 45, "elastic constant C₁₂": 23, "elastic constant C₄₄": 27}, "vCPU_hours": 2.6, "longest_run": "Our DFT code, r²SCANh single point for the elastic constants (2 atoms, 15×15×15 k-mesh): 2.6 min on 16 vCPUs (Intel Xeon)", "notes_on_the_results": {"notes": ["With 3,375 k-points on the coarse mesh in place of 2,197, the bulk and shear moduli are 272 and 202 GPa, and single strains' stiffnesses move by up to 1%."]}}], "the RPA": [{"method": "RPA", "program": "VASP 6.6.1; our DFT code", "structure_from": "r²SCAN", "calculation": "the RPA on the bulk modulus", "uncertainty_of_the_calculation": {"bulk modulus": 16}, "values": {"bulk modulus": 260}, "minus_measured": {"bulk modulus": 20}}]}, "without_a_value": [{"methods": ["AFQMC on the volume, on r²SCAN in our DFT code"], "why": "Our set-up doesn't run it: As it's set up here, AFQMC walks closed shells at one k-point, so it takes only an insulator without moments, and this crystal isn't one."}], "notes_on_the_results": {"notes_on_several_methods": [{"methods": ["B3LYP", "HSE06", "HSE06+D3", "HSEsol", "PBE0", "r²SCAN0", "r²SCANh"], "note": "r²SCAN has next to no gap there, so that correction is rough."}]}}